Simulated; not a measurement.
{"formula": "TiSi2", "space_group": "Fddd", "property": "stiffness", "units": {"bulk modulus": "GPa", "isotropic shear modulus": "GPa", "isotropic Young's modulus": "GPa", "elastic constant C₁₁": "GPa", "elastic constant C₁₂": "GPa", "elastic constant C₁₃": "GPa", "elastic constant C₃₃": "GPa", "elastic constant C₄₄": "GPa", "elastic constant C₆₆": "GPa", "hardness": "GPa"}, "notes": ["Crystals usually soften as they warm, so a modulus that is measured at room temperature tends to lie below the true one at 0 K.", "A hardness depends on the load, and on the sample's defects and grain size.", "The starting structure is a measured one from the Crystallography Open Database, with 6 atoms in the primitive cell.", "A method without structure_from relaxed the crystal itself. Its time sums all of its runs on this crystal, with any search of magnetic orders. A method with structure_from starts from that ground state, whose runs its time leaves out, and so does one with relaxed_again_from, which then relaxes the crystal by its own method. Runs on elements and free atoms, which many crystals share, are mostly left out too. Machines differ, so like runs' times can differ severalfold. K-points are counted before symmetry."], "measured": [{"quantity": "bulk modulus", "value": 148.9, "conditions": "at room temperature, from the elastic constants, on a single crystal", "source": "assessed by Ravindran et al., Journal of Applied Physics, 1998"}, {"quantity": "isotropic shear modulus", "value": 116.9, "conditions": "at room temperature, from the elastic constants, on a single crystal", "source": "assessed by Ravindran et al., Journal of Applied Physics, 1998"}, {"quantity": "isotropic Young's modulus", "value": 278.1, "conditions": "at room temperature, from the elastic constants, on a single crystal", "source": "assessed by Ravindran et al., Journal of Applied Physics, 1998"}, {"quantity": "isotropic Poisson's ratio", "value": 0.188, "conditions": "at room temperature, from the elastic constants, on a single crystal", "source": "assessed by Ravindran et al., Journal of Applied Physics, 1998"}, {"quantity": "elastic constant C₁₁", "value": 320.4, "conditions": "at room temperature, on a single crystal", "source": "quoted by Ravindran et al., Journal of Applied Physics, 1998", "remark": "In this crystal's measurements, a, b and c should be those of about 4.80, 8.27 and 8.55 Å. They haven't been renamed to suit the calculated cell, which may name its axes otherwise, as may the papers."}, {"quantity": "elastic constant C₁₂", "value": 29.3, "conditions": "at room temperature, on a single crystal", "source": "quoted by Ravindran et al., Journal of Applied Physics, 1998", "remark": "In this crystal's measurements, a, b and c should be those of about 4.80, 8.27 and 8.55 Å. They haven't been renamed to suit the calculated cell, which may name its axes otherwise, as may the papers."}, {"quantity": "elastic constant C₁₃", "value": 86, "conditions": "at room temperature, on a single crystal", "source": "quoted by Ravindran et al., Journal of Applied Physics, 1998", "remark": "In this crystal's measurements, a, b and c should be those of about 4.80, 8.27 and 8.55 Å. They haven't been renamed to suit the calculated cell, which may name its axes otherwise, as may the papers."}, {"quantity": "elastic constant C₃₃", "value": 413.2, "conditions": "at room temperature, on a single crystal", "source": "quoted by Ravindran et al., Journal of Applied Physics, 1998", "remark": "In this crystal's measurements, a, b and c should be those of about 4.80, 8.27 and 8.55 Å. They haven't been renamed to suit the calculated cell, which may name its axes otherwise, as may the papers."}, {"quantity": "elastic constant C₄₄", "value": 75.8, "conditions": "at room temperature, on a single crystal", "source": "quoted by Ravindran et al., Journal of Applied Physics, 1998", "remark": "In this crystal's measurements, a, b and c should be those of about 4.80, 8.27 and 8.55 Å. They haven't been renamed to suit the calculated cell, which may name its axes otherwise, as may the papers."}, {"quantity": "elastic constant C₆₆", "value": 117.5, "conditions": "at room temperature, on a single crystal", "source": "quoted by Ravindran et al., Journal of Applied Physics, 1998", "remark": "In this crystal's measurements, a, b and c should be those of about 4.80, 8.27 and 8.55 Å. They haven't been renamed to suit the calculated cell, which may name its axes otherwise, as may the papers."}, {"quantity": "hardness", "value": 8.5, "conditions": "a Vickers hardness", "source": "quoted by Gild et al., arXiv:1902.01033, 2019"}], "calculated": {"the local density approximation": [{"method": "LDA", "program": "our DFT code", "structure_from": "LDA", "calculation": "small strains", "values": {"bulk modulus": 160, "isotropic shear modulus": 124, "isotropic Young's modulus": 296, "isotropic Poisson's ratio": 0.191, "elastic constant C₁₁": 346, "elastic constant C₁₂": 33.5, "elastic constant C₁₃": 93.6, "elastic constant C₃₃": 442, "elastic constant C₄₄": 78.6, "elastic constant C₆₆": 127}, "details": {"elastic constant C₁₁": "with a, b and c as the axes of 4.72, 8.12 and 8.44 Å", "elastic constant C₁₂": "with a, b and c as the axes of 4.72, 8.12 and 8.44 Å", "elastic constant C₁₃": "with a, b and c as the axes of 4.72, 8.12 and 8.44 Å", "elastic constant C₃₃": "with a, b and c as the axes of 4.72, 8.12 and 8.44 Å", "elastic constant C₄₄": "with a, b and c as the axes of 4.72, 8.12 and 8.44 Å", "elastic constant C₆₆": "with a, b and c as the axes of 4.72, 8.12 and 8.44 Å"}, "minus_measured": {"bulk modulus": 11, "isotropic shear modulus": 7, "isotropic Young's modulus": 18, "isotropic Poisson's ratio": 0.003, "elastic constant C₁₁": 26, "elastic constant C₁₂": 4.2, "elastic constant C₁₃": 7.6, "elastic constant C₃₃": 29, "elastic constant C₄₄": 2.8, "elastic constant C₆₆": 10}, "vCPU_hours": 0.63, "longest_run": "Our DFT code, LDA relaxation in a fixed cell for the elastic constants (6 atoms, 15×15×15 k-mesh, 4 steps): 44 s on 16 vCPUs (Intel Xeon)"}], "GGAs": [{"method": "AM05", "program": "VASP 6.6.1", "structure_from": "AM05", "calculation": "small strains", "values": {"bulk modulus": 158, "isotropic shear modulus": 123, "isotropic Young's modulus": 293, "isotropic Poisson's ratio": 0.191, "elastic constant C₁₁": 350, "elastic constant C₁₂": 32.8, "elastic constant C₁₃": 87.9, "elastic constant C₃₃": 436, "elastic constant C₄₄": 73.9, "elastic constant C₆₆": 128}, "details": {"elastic constant C₁₁": "with a, b and c as the axes of 4.75, 8.14 and 8.51 Å", "elastic constant C₁₂": "with a, b and c as the axes of 4.75, 8.14 and 8.51 Å", "elastic constant C₁₃": "with a, b and c as the axes of 4.75, 8.14 and 8.51 Å", "elastic constant C₃₃": "with a, b and c as the axes of 4.75, 8.14 and 8.51 Å", "elastic constant C₄₄": "with a, b and c as the axes of 4.75, 8.14 and 8.51 Å", "elastic constant C₆₆": "with a, b and c as the axes of 4.75, 8.14 and 8.51 Å"}, "minus_measured": {"bulk modulus": 9, "isotropic shear modulus": 6, "isotropic Young's modulus": 15, "isotropic Poisson's ratio": 0.003, "elastic constant C₁₁": 30, "elastic constant C₁₂": 3.5, "elastic constant C₁₃": 1.9, "elastic constant C₃₃": 23, "elastic constant C₄₄": -1.9, "elastic constant C₆₆": 10}}, {"method": "BLYP", "program": "our DFT code", "structure_from": "BLYP", "calculation": "small strains", "values": {"bulk modulus": 116, "isotropic shear modulus": 91.5, "isotropic Young's modulus": 217, "isotropic Poisson's ratio": 0.187, "elastic constant C₁₁": 241, "elastic constant C₁₂": 20.5, "elastic constant C₁₃": 80.5, "elastic constant C₃₃": 326, "elastic constant C₄₄": 67.0, "elastic constant C₆₆": 89.5}, "details": {"elastic constant C₁₁": "with a, b and c as the axes of 4.91, 8.49 and 8.63 Å", "elastic constant C₁₂": "with a, b and c as the axes of 4.91, 8.49 and 8.63 Å", "elastic constant C₁₃": "with a, b and c as the axes of 4.91, 8.49 and 8.63 Å", "elastic constant C₃₃": "with a, b and c as the axes of 4.91, 8.49 and 8.63 Å", "elastic constant C₄₄": "with a, b and c as the axes of 4.91, 8.49 and 8.63 Å", "elastic constant C₆₆": "with a, b and c as the axes of 4.91, 8.49 and 8.63 Å"}, "minus_measured": {"bulk modulus": -33, "isotropic shear modulus": -25.4, "isotropic Young's modulus": -61, "isotropic Poisson's ratio": -0.001}, "vCPU_hours": 0.71, "longest_run": "Our DFT code, BLYP relaxation in a fixed cell for the elastic constants (6 atoms, 14×14×14 k-mesh, 6 steps): 46 s on 16 vCPUs (Intel Xeon)"}, {"method": "PBE", "program": "our DFT code", "structure_from": "PBE", "calculation": "small strains", "values": {"bulk modulus": 142, "isotropic shear modulus": 112, "isotropic Young's modulus": 266, "isotropic Poisson's ratio": 0.188, "elastic constant C₁₁": 311, "elastic constant C₁₂": 27.8, "elastic constant C₁₃": 83.7, "elastic constant C₃₃": 398, "elastic constant C₄₄": 71.7, "elastic constant C₆₆": 114}, "details": {"elastic constant C₁₁": "with a, b and c as the axes of 4.80, 8.27 and 8.56 Å", "elastic constant C₁₂": "with a, b and c as the axes of 4.80, 8.27 and 8.56 Å", "elastic constant C₁₃": "with a, b and c as the axes of 4.80, 8.27 and 8.56 Å", "elastic constant C₃₃": "with a, b and c as the axes of 4.80, 8.27 and 8.56 Å", "elastic constant C₄₄": "with a, b and c as the axes of 4.80, 8.27 and 8.56 Å", "elastic constant C₆₆": "with a, b and c as the axes of 4.80, 8.27 and 8.56 Å"}, "minus_measured": {"bulk modulus": -7, "isotropic shear modulus": -5, "isotropic Young's modulus": -12, "isotropic Poisson's ratio": 0.0, "elastic constant C₁₁": -9, "elastic constant C₁₂": -1.5, "elastic constant C₁₃": -2.3, "elastic constant C₃₃": -15, "elastic constant C₄₄": -4.1, "elastic constant C₆₆": -4}, "vCPU_hours": 0.56, "longest_run": "Our DFT code, PBE relaxation in a fixed cell for the elastic constants (6 atoms, 14×14×14 k-mesh, 4 steps): 32 s on 16 vCPUs (Intel Xeon)"}, {"method": "PBEsol", "program": "our DFT code", "structure_from": "PBEsol", "calculation": "small strains", "values": {"bulk modulus": 154, "isotropic shear modulus": 120, "isotropic Young's modulus": 286, "isotropic Poisson's ratio": 0.19, "elastic constant C₁₁": 336, "elastic constant C₁₂": 31.6, "elastic constant C₁₃": 88.5, "elastic constant C₃₃": 427, "elastic constant C₄₄": 74.9, "elastic constant C₆₆": 123}, "details": {"elastic constant C₁₁": "with a, b and c as the axes of 4.76, 8.18 and 8.50 Å", "elastic constant C₁₂": "with a, b and c as the axes of 4.76, 8.18 and 8.50 Å", "elastic constant C₁₃": "with a, b and c as the axes of 4.76, 8.18 and 8.50 Å", "elastic constant C₃₃": "with a, b and c as the axes of 4.76, 8.18 and 8.50 Å", "elastic constant C₄₄": "with a, b and c as the axes of 4.76, 8.18 and 8.50 Å", "elastic constant C₆₆": "with a, b and c as the axes of 4.76, 8.18 and 8.50 Å"}, "minus_measured": {"bulk modulus": 5, "isotropic shear modulus": 3, "isotropic Young's modulus": 8, "isotropic Poisson's ratio": 0.002, "elastic constant C₁₁": 16, "elastic constant C₁₂": 2.3, "elastic constant C₁₃": 2.5, "elastic constant C₃₃": 14, "elastic constant C₄₄": -0.9, "elastic constant C₆₆": 6}, "vCPU_hours": 0.52, "longest_run": "Our DFT code, PBEsol relaxation in a fixed cell for the elastic constants (6 atoms, 14×14×14 k-mesh, 4 steps): 35 s on 16 vCPUs (Intel Xeon)"}, {"method": "revPBE", "program": "our DFT code", "structure_from": "revPBE", "calculation": "small strains", "values": {"bulk modulus": 137, "isotropic shear modulus": 109, "isotropic Young's modulus": 258, "isotropic Poisson's ratio": 0.186, "elastic constant C₁₁": 301, "elastic constant C₁₂": 25.7, "elastic constant C₁₃": 81.2, "elastic constant C₃₃": 386, "elastic constant C₄₄": 69.9, "elastic constant C₆₆": 110}, "details": {"elastic constant C₁₁": "with a, b and c as the axes of 4.83, 8.31 and 8.59 Å", "elastic constant C₁₂": "with a, b and c as the axes of 4.83, 8.31 and 8.59 Å", "elastic constant C₁₃": "with a, b and c as the axes of 4.83, 8.31 and 8.59 Å", "elastic constant C₃₃": "with a, b and c as the axes of 4.83, 8.31 and 8.59 Å", "elastic constant C₄₄": "with a, b and c as the axes of 4.83, 8.31 and 8.59 Å", "elastic constant C₆₆": "with a, b and c as the axes of 4.83, 8.31 and 8.59 Å"}, "minus_measured": {"bulk modulus": -12, "isotropic shear modulus": -8, "isotropic Young's modulus": -20, "isotropic Poisson's ratio": -0.002, "elastic constant C₁₁": -19, "elastic constant C₁₂": -3.6, "elastic constant C₁₃": -4.8, "elastic constant C₃₃": -27, "elastic constant C₄₄": -5.9, "elastic constant C₆₆": -8}, "vCPU_hours": 0.8, "longest_run": "Our DFT code, revPBE relaxation in a fixed cell for the elastic constants (6 atoms, 14×14×14 k-mesh, 5 steps): 61 s on 16 vCPUs (Intel Xeon)"}, {"method": "RPBE", "program": "our DFT code", "structure_from": "RPBE", "calculation": "small strains", "values": {"bulk modulus": 136, "isotropic shear modulus": 108, "isotropic Young's modulus": 256, "isotropic Poisson's ratio": 0.186, "elastic constant C₁₁": 298, "elastic constant C₁₂": 25.1, "elastic constant C₁₃": 80.2, "elastic constant C₃₃": 382, "elastic constant C₄₄": 69.3, "elastic constant C₆₆": 108}, "details": {"elastic constant C₁₁": "with a, b and c as the axes of 4.84, 8.32 and 8.61 Å", "elastic constant C₁₂": "with a, b and c as the axes of 4.84, 8.32 and 8.61 Å", "elastic constant C₁₃": "with a, b and c as the axes of 4.84, 8.32 and 8.61 Å", "elastic constant C₃₃": "with a, b and c as the axes of 4.84, 8.32 and 8.61 Å", "elastic constant C₄₄": "with a, b and c as the axes of 4.84, 8.32 and 8.61 Å", "elastic constant C₆₆": "with a, b and c as the axes of 4.84, 8.32 and 8.61 Å"}, "minus_measured": {"bulk modulus": -13, "isotropic shear modulus": -9, "isotropic Young's modulus": -22, "isotropic Poisson's ratio": -0.002, "elastic constant C₁₁": -22, "elastic constant C₁₂": -4.2, "elastic constant C₁₃": -5.8, "elastic constant C₃₃": -31, "elastic constant C₄₄": -6.5, "elastic constant C₆₆": -10}, "vCPU_hours": 0.43, "longest_run": "Our DFT code, RPBE relaxation in a fixed cell for the elastic constants (6 atoms, 14×14×14 k-mesh, 5 steps): 21 s on 16 vCPUs (AMD EPYC)"}], "GGAs with dispersion forces": [{"method": "BEEF-vdW", "program": "VASP 6.6.1", "structure_from": "BEEF-vdW", "calculation": "small strains", "values": {"bulk modulus": 147, "isotropic shear modulus": 115, "isotropic Young's modulus": 274, "isotropic Poisson's ratio": 0.189, "elastic constant C₁₁": 323, "elastic constant C₁₂": 29.0, "elastic constant C₁₃": 83.3, "elastic constant C₃₃": 410, "elastic constant C₄₄": 71.4, "elastic constant C₆₆": 118}, "details": {"elastic constant C₁₁": "with a, b and c as the axes of 4.79, 8.22 and 8.55 Å", "elastic constant C₁₂": "with a, b and c as the axes of 4.79, 8.22 and 8.55 Å", "elastic constant C₁₃": "with a, b and c as the axes of 4.79, 8.22 and 8.55 Å", "elastic constant C₃₃": "with a, b and c as the axes of 4.79, 8.22 and 8.55 Å", "elastic constant C₄₄": "with a, b and c as the axes of 4.79, 8.22 and 8.55 Å", "elastic constant C₆₆": "with a, b and c as the axes of 4.79, 8.22 and 8.55 Å"}, "minus_measured": {"bulk modulus": -2, "isotropic shear modulus": -2, "isotropic Young's modulus": -4, "isotropic Poisson's ratio": 0.001, "elastic constant C₁₁": 3, "elastic constant C₁₂": -0.3, "elastic constant C₁₃": -2.7, "elastic constant C₃₃": -3, "elastic constant C₄₄": -4.4, "elastic constant C₆₆": 0}}, {"method": "optB86b-vdW", "program": "VASP 6.6.1", "structure_from": "optB86b-vdW", "calculation": "small strains", "values": {"bulk modulus": 144, "isotropic shear modulus": 113, "isotropic Young's modulus": 269, "isotropic Poisson's ratio": 0.189, "elastic constant C₁₁": 311, "elastic constant C₁₂": 28.6, "elastic constant C₁₃": 85.1, "elastic constant C₃₃": 400, "elastic constant C₄₄": 72.0, "elastic constant C₆₆": 115}, "details": {"elastic constant C₁₁": "with a, b and c as the axes of 4.80, 8.25 and 8.54 Å", "elastic constant C₁₂": "with a, b and c as the axes of 4.80, 8.25 and 8.54 Å", "elastic constant C₁₃": "with a, b and c as the axes of 4.80, 8.25 and 8.54 Å", "elastic constant C₃₃": "with a, b and c as the axes of 4.80, 8.25 and 8.54 Å", "elastic constant C₄₄": "with a, b and c as the axes of 4.80, 8.25 and 8.54 Å", "elastic constant C₆₆": "with a, b and c as the axes of 4.80, 8.25 and 8.54 Å"}, "minus_measured": {"bulk modulus": -5, "isotropic shear modulus": -4, "isotropic Young's modulus": -9, "isotropic Poisson's ratio": 0.001, "elastic constant C₁₁": -9, "elastic constant C₁₂": -0.7, "elastic constant C₁₃": -0.9, "elastic constant C₃₃": -13, "elastic constant C₄₄": -3.8, "elastic constant C₆₆": -2}}, {"method": "optB88-vdW", "program": "VASP 6.6.1", "structure_from": "optB88-vdW", "calculation": "small strains", "values": {"bulk modulus": 134, "isotropic shear modulus": 106, "isotropic Young's modulus": 251, "isotropic Poisson's ratio": 0.188, "elastic constant C₁₁": 286, "elastic constant C₁₂": 25.8, "elastic constant C₁₃": 85.1, "elastic constant C₃₃": 376, "elastic constant C₄₄": 70.8, "elastic constant C₆₆": 106}, "details": {"elastic constant C₁₁": "with a, b and c as the axes of 4.83, 8.34 and 8.56 Å", "elastic constant C₁₂": "with a, b and c as the axes of 4.83, 8.34 and 8.56 Å", "elastic constant C₁₃": "with a, b and c as the axes of 4.83, 8.34 and 8.56 Å", "elastic constant C₃₃": "with a, b and c as the axes of 4.83, 8.34 and 8.56 Å", "elastic constant C₄₄": "with a, b and c as the axes of 4.83, 8.34 and 8.56 Å", "elastic constant C₆₆": "with a, b and c as the axes of 4.83, 8.34 and 8.56 Å"}, "minus_measured": {"bulk modulus": -15, "isotropic shear modulus": -11, "isotropic Young's modulus": -27, "isotropic Poisson's ratio": 0.0}}, {"method": "PBE+D3", "program": "our DFT code", "structure_from": "PBE+D3", "calculation": "small strains", "values": {"bulk modulus": 157, "isotropic shear modulus": 125, "isotropic Young's modulus": 296, "isotropic Poisson's ratio": 0.186, "elastic constant C₁₁": 350, "elastic constant C₁₂": 29.5, "elastic constant C₁₃": 87.9, "elastic constant C₃₃": 443, "elastic constant C₄₄": 76.5, "elastic constant C₆₆": 129}, "details": {"elastic constant C₁₁": "with a, b and c as the axes of 4.73, 8.13 and 8.47 Å", "elastic constant C₁₂": "with a, b and c as the axes of 4.73, 8.13 and 8.47 Å", "elastic constant C₁₃": "with a, b and c as the axes of 4.73, 8.13 and 8.47 Å", "elastic constant C₃₃": "with a, b and c as the axes of 4.73, 8.13 and 8.47 Å", "elastic constant C₄₄": "with a, b and c as the axes of 4.73, 8.13 and 8.47 Å", "elastic constant C₆₆": "with a, b and c as the axes of 4.73, 8.13 and 8.47 Å"}, "minus_measured": {"bulk modulus": 8, "isotropic shear modulus": 8, "isotropic Young's modulus": 18, "isotropic Poisson's ratio": -0.002, "elastic constant C₁₁": 30, "elastic constant C₁₂": 0.2, "elastic constant C₁₃": 1.9, "elastic constant C₃₃": 30, "elastic constant C₄₄": 0.7, "elastic constant C₆₆": 12}, "vCPU_hours": 0.72, "longest_run": "Our DFT code, PBE+D3 relaxation in a fixed cell for the elastic constants (6 atoms, 15×15×15 k-mesh, 4 steps): 36 s on 16 vCPUs (Intel Xeon)"}, {"method": "rev-vdW-DF2", "program": "VASP 6.6.1", "structure_from": "rev-vdW-DF2", "calculation": "small strains", "values": {"bulk modulus": 143, "isotropic shear modulus": 113, "isotropic Young's modulus": 268, "isotropic Poisson's ratio": 0.187, "elastic constant C₁₁": 309, "elastic constant C₁₂": 28.0, "elastic constant C₁₃": 84.5, "elastic constant C₃₃": 398, "elastic constant C₄₄": 72.0, "elastic constant C₆₆": 115}, "details": {"elastic constant C₁₁": "with a, b and c as the axes of 4.80, 8.25 and 8.54 Å", "elastic constant C₁₂": "with a, b and c as the axes of 4.80, 8.25 and 8.54 Å", "elastic constant C₁₃": "with a, b and c as the axes of 4.80, 8.25 and 8.54 Å", "elastic constant C₃₃": "with a, b and c as the axes of 4.80, 8.25 and 8.54 Å", "elastic constant C₄₄": "with a, b and c as the axes of 4.80, 8.25 and 8.54 Å", "elastic constant C₆₆": "with a, b and c as the axes of 4.80, 8.25 and 8.54 Å"}, "minus_measured": {"bulk modulus": -6, "isotropic shear modulus": -4, "isotropic Young's modulus": -10, "isotropic Poisson's ratio": -0.001, "elastic constant C₁₁": -11, "elastic constant C₁₂": -1.3, "elastic constant C₁₃": -1.5, "elastic constant C₃₃": -15, "elastic constant C₄₄": -3.8, "elastic constant C₆₆": -2}}, {"method": "revPBE+D3", "program": "our DFT code", "structure_from": "revPBE+D3", "calculation": "small strains", "values": {"bulk modulus": 166, "isotropic shear modulus": 133, "isotropic Young's modulus": 315, "isotropic Poisson's ratio": 0.185, "elastic constant C₁₁": 378, "elastic constant C₁₂": 28.9, "elastic constant C₁₃": 88.9, "elastic constant C₃₃": 476, "elastic constant C₄₄": 78.5, "elastic constant C₆₆": 139}, "details": {"elastic constant C₁₁": "with a, b and c as the axes of 4.69, 8.04 and 8.41 Å", "elastic constant C₁₂": "with a, b and c as the axes of 4.69, 8.04 and 8.41 Å", "elastic constant C₁₃": "with a, b and c as the axes of 4.69, 8.04 and 8.41 Å", "elastic constant C₃₃": "with a, b and c as the axes of 4.69, 8.04 and 8.41 Å", "elastic constant C₄₄": "with a, b and c as the axes of 4.69, 8.04 and 8.41 Å", "elastic constant C₆₆": "with a, b and c as the axes of 4.69, 8.04 and 8.41 Å"}, "minus_measured": {"bulk modulus": 17, "isotropic shear modulus": 16, "isotropic Young's modulus": 37, "isotropic Poisson's ratio": -0.003, "elastic constant C₁₁": 58, "elastic constant C₁₂": -0.4, "elastic constant C₁₃": 2.9, "elastic constant C₃₃": 63, "elastic constant C₄₄": 2.7, "elastic constant C₆₆": 22}, "vCPU_hours": 0.56, "longest_run": "Our DFT code, revPBE+D3 relaxation in a fixed cell for the elastic constants (6 atoms, 15×15×15 k-mesh, 5 steps): 39 s on 16 vCPUs (AMD EPYC)"}, {"method": "rVV10", "program": "VASP 6.6.1", "structure_from": "rVV10", "calculation": "small strains", "values": {"bulk modulus": 136, "isotropic shear modulus": 111, "isotropic Young's modulus": 262, "isotropic Poisson's ratio": 0.18, "elastic constant C₁₁": 305, "elastic constant C₁₂": 21.8, "elastic constant C₁₃": 79.1, "elastic constant C₃₃": 393, "elastic constant C₄₄": 70.2, "elastic constant C₆₆": 112}, "details": {"elastic constant C₁₁": "with a, b and c as the axes of 4.82, 8.30 and 8.58 Å", "elastic constant C₁₂": "with a, b and c as the axes of 4.82, 8.30 and 8.58 Å", "elastic constant C₁₃": "with a, b and c as the axes of 4.82, 8.30 and 8.58 Å", "elastic constant C₃₃": "with a, b and c as the axes of 4.82, 8.30 and 8.58 Å", "elastic constant C₄₄": "with a, b and c as the axes of 4.82, 8.30 and 8.58 Å", "elastic constant C₆₆": "with a, b and c as the axes of 4.82, 8.30 and 8.58 Å"}, "minus_measured": {"bulk modulus": -13, "isotropic shear modulus": -6, "isotropic Young's modulus": -16, "isotropic Poisson's ratio": -0.008, "elastic constant C₁₁": -15, "elastic constant C₁₂": -7.5, "elastic constant C₁₃": -6.9, "elastic constant C₃₃": -20, "elastic constant C₄₄": -5.6, "elastic constant C₆₆": -6}}, {"method": "vdW-DF-cx", "program": "VASP 6.6.1", "structure_from": "vdW-DF-cx", "calculation": "small strains", "values": {"bulk modulus": 148, "isotropic shear modulus": 116, "isotropic Young's modulus": 276, "isotropic Poisson's ratio": 0.19, "elastic constant C₁₁": 323, "elastic constant C₁₂": 30.0, "elastic constant C₁₃": 86.3, "elastic constant C₃₃": 413, "elastic constant C₄₄": 72.7, "elastic constant C₆₆": 119}, "details": {"elastic constant C₁₁": "with a, b and c as the axes of 4.78, 8.21 and 8.53 Å", "elastic constant C₁₂": "with a, b and c as the axes of 4.78, 8.21 and 8.53 Å", "elastic constant C₁₃": "with a, b and c as the axes of 4.78, 8.21 and 8.53 Å", "elastic constant C₃₃": "with a, b and c as the axes of 4.78, 8.21 and 8.53 Å", "elastic constant C₄₄": "with a, b and c as the axes of 4.78, 8.21 and 8.53 Å", "elastic constant C₆₆": "with a, b and c as the axes of 4.78, 8.21 and 8.53 Å"}, "minus_measured": {"bulk modulus": -1, "isotropic shear modulus": -1, "isotropic Young's modulus": -2, "isotropic Poisson's ratio": 0.002, "elastic constant C₁₁": 3, "elastic constant C₁₂": 0.7, "elastic constant C₁₃": 0.3, "elastic constant C₃₃": 0, "elastic constant C₄₄": -3.1, "elastic constant C₆₆": 2}}, {"method": "vdW-DF2", "program": "VASP 6.6.1", "structure_from": "vdW-DF2", "calculation": "small strains", "values": {"bulk modulus": 109, "isotropic shear modulus": 91.9, "isotropic Young's modulus": 215, "isotropic Poisson's ratio": 0.17, "elastic constant C₁₁": 238, "elastic constant C₁₂": 12.0, "elastic constant C₁₃": 72.5, "elastic constant C₃₃": 322, "elastic constant C₄₄": 65.7, "elastic constant C₆₆": 90.8}, "details": {"elastic constant C₁₁": "with a, b and c as the axes of 4.91, 8.51 and 8.66 Å", "elastic constant C₁₂": "with a, b and c as the axes of 4.91, 8.51 and 8.66 Å", "elastic constant C₁₃": "with a, b and c as the axes of 4.91, 8.51 and 8.66 Å", "elastic constant C₃₃": "with a, b and c as the axes of 4.91, 8.51 and 8.66 Å", "elastic constant C₄₄": "with a, b and c as the axes of 4.91, 8.51 and 8.66 Å", "elastic constant C₆₆": "with a, b and c as the axes of 4.91, 8.51 and 8.66 Å"}, "minus_measured": {"bulk modulus": -40, "isotropic shear modulus": -25.0, "isotropic Young's modulus": -63, "isotropic Poisson's ratio": -0.018}}, {"method": "vdW-DF3-opt2", "program": "VASP 6.6.1", "structure_from": "vdW-DF3-opt2", "calculation": "small strains", "values": {"bulk modulus": 144, "isotropic shear modulus": 114, "isotropic Young's modulus": 270, "isotropic Poisson's ratio": 0.188, "elastic constant C₁₁": 312, "elastic constant C₁₂": 28.4, "elastic constant C₁₃": 85.1, "elastic constant C₃₃": 402, "elastic constant C₄₄": 72.5, "elastic constant C₆₆": 116}, "details": {"elastic constant C₁₁": "with a, b and c as the axes of 4.80, 8.24 and 8.54 Å", "elastic constant C₁₂": "with a, b and c as the axes of 4.80, 8.24 and 8.54 Å", "elastic constant C₁₃": "with a, b and c as the axes of 4.80, 8.24 and 8.54 Å", "elastic constant C₃₃": "with a, b and c as the axes of 4.80, 8.24 and 8.54 Å", "elastic constant C₄₄": "with a, b and c as the axes of 4.80, 8.24 and 8.54 Å", "elastic constant C₆₆": "with a, b and c as the axes of 4.80, 8.24 and 8.54 Å"}, "minus_measured": {"bulk modulus": -5, "isotropic shear modulus": -3, "isotropic Young's modulus": -8, "isotropic Poisson's ratio": 0.0, "elastic constant C₁₁": -8, "elastic constant C₁₂": -0.9, "elastic constant C₁₃": -0.9, "elastic constant C₃₃": -11, "elastic constant C₄₄": -3.3, "elastic constant C₆₆": -2}}], "meta-GGAs": [{"method": "LAK", "program": "VASP 6.6.1", "structure_from": "LAK", "calculation": "small strains", "values": {"bulk modulus": 155, "isotropic shear modulus": 124, "isotropic Young's modulus": 294, "isotropic Poisson's ratio": 0.184, "elastic constant C₁₁": 350, "elastic constant C₁₂": 25.8, "elastic constant C₁₃": 87.6, "elastic constant C₃₃": 439, "elastic constant C₄₄": 78.0, "elastic constant C₆₆": 123}, "details": {"elastic constant C₁₁": "with a, b and c as the axes of 4.79, 8.24 and 8.55 Å", "elastic constant C₁₂": "with a, b and c as the axes of 4.79, 8.24 and 8.55 Å", "elastic constant C₁₃": "with a, b and c as the axes of 4.79, 8.24 and 8.55 Å", "elastic constant C₃₃": "with a, b and c as the axes of 4.79, 8.24 and 8.55 Å", "elastic constant C₄₄": "with a, b and c as the axes of 4.79, 8.24 and 8.55 Å", "elastic constant C₆₆": "with a, b and c as the axes of 4.79, 8.24 and 8.55 Å"}, "minus_measured": {"bulk modulus": 6, "isotropic shear modulus": 7, "isotropic Young's modulus": 16, "isotropic Poisson's ratio": -0.004, "elastic constant C₁₁": 30, "elastic constant C₁₂": -3.5, "elastic constant C₁₃": 1.6, "elastic constant C₃₃": 26, "elastic constant C₄₄": 2.2, "elastic constant C₆₆": 6}}, {"method": "MS2", "program": "VASP 6.6.1", "structure_from": "MS2", "calculation": "small strains", "values": {"bulk modulus": 151, "isotropic shear modulus": 120, "isotropic Young's modulus": 285, "isotropic Poisson's ratio": 0.185, "elastic constant C₁₁": 330, "elastic constant C₁₂": 26.8, "elastic constant C₁₃": 86.6, "elastic constant C₃₃": 431, "elastic constant C₄₄": 75.7, "elastic constant C₆₆": 122}, "details": {"elastic constant C₁₁": "with a, b and c as the axes of 4.78, 8.22 and 8.51 Å", "elastic constant C₁₂": "with a, b and c as the axes of 4.78, 8.22 and 8.51 Å", "elastic constant C₁₃": "with a, b and c as the axes of 4.78, 8.22 and 8.51 Å", "elastic constant C₃₃": "with a, b and c as the axes of 4.78, 8.22 and 8.51 Å", "elastic constant C₄₄": "with a, b and c as the axes of 4.78, 8.22 and 8.51 Å", "elastic constant C₆₆": "with a, b and c as the axes of 4.78, 8.22 and 8.51 Å"}, "minus_measured": {"bulk modulus": 2, "isotropic shear modulus": 3, "isotropic Young's modulus": 7, "isotropic Poisson's ratio": -0.003, "elastic constant C₁₁": 10, "elastic constant C₁₂": -2.5, "elastic constant C₁₃": 0.6, "elastic constant C₃₃": 18, "elastic constant C₄₄": -0.1, "elastic constant C₆₆": 4}}, {"method": "OFR2", "program": "VASP 6.6.1", "structure_from": "OFR2", "calculation": "small strains", "values": {"bulk modulus": 148, "isotropic shear modulus": 118, "isotropic Young's modulus": 279, "isotropic Poisson's ratio": 0.186, "elastic constant C₁₁": 330, "elastic constant C₁₂": 26.4, "elastic constant C₁₃": 87.4, "elastic constant C₃₃": 415, "elastic constant C₄₄": 75.3, "elastic constant C₆₆": 119}, "details": {"elastic constant C₁₁": "with a, b and c as the axes of 4.77, 8.21 and 8.52 Å", "elastic constant C₁₂": "with a, b and c as the axes of 4.77, 8.21 and 8.52 Å", "elastic constant C₁₃": "with a, b and c as the axes of 4.77, 8.21 and 8.52 Å", "elastic constant C₃₃": "with a, b and c as the axes of 4.77, 8.21 and 8.52 Å", "elastic constant C₄₄": "with a, b and c as the axes of 4.77, 8.21 and 8.52 Å", "elastic constant C₆₆": "with a, b and c as the axes of 4.77, 8.21 and 8.52 Å"}, "minus_measured": {"bulk modulus": -1, "isotropic shear modulus": 1, "isotropic Young's modulus": 1, "isotropic Poisson's ratio": -0.002, "elastic constant C₁₁": 10, "elastic constant C₁₂": -2.9, "elastic constant C₁₃": 1.4, "elastic constant C₃₃": 2, "elastic constant C₄₄": -0.5, "elastic constant C₆₆": 2}}, {"method": "revTPSS", "program": "VASP 6.6.1", "structure_from": "revTPSS", "calculation": "small strains", "values": {"bulk modulus": 157, "isotropic shear modulus": 123, "isotropic Young's modulus": 293, "isotropic Poisson's ratio": 0.19, "elastic constant C₁₁": 350, "elastic constant C₁₂": 31.7, "elastic constant C₁₃": 85.4, "elastic constant C₃₃": 438, "elastic constant C₄₄": 73.6, "elastic constant C₆₆": 128}, "details": {"elastic constant C₁₁": "with a, b and c as the axes of 4.75, 8.15 and 8.52 Å", "elastic constant C₁₂": "with a, b and c as the axes of 4.75, 8.15 and 8.52 Å", "elastic constant C₁₃": "with a, b and c as the axes of 4.75, 8.15 and 8.52 Å", "elastic constant C₃₃": "with a, b and c as the axes of 4.75, 8.15 and 8.52 Å", "elastic constant C₄₄": "with a, b and c as the axes of 4.75, 8.15 and 8.52 Å", "elastic constant C₆₆": "with a, b and c as the axes of 4.75, 8.15 and 8.52 Å"}, "minus_measured": {"bulk modulus": 8, "isotropic shear modulus": 6, "isotropic Young's modulus": 15, "isotropic Poisson's ratio": 0.002, "elastic constant C₁₁": 30, "elastic constant C₁₂": 2.4, "elastic constant C₁₃": -0.6, "elastic constant C₃₃": 25, "elastic constant C₄₄": -2.2, "elastic constant C₆₆": 10}}, {"method": "r²SCAN", "program": "our DFT code", "structure_from": "r²SCAN", "calculation": "small strains", "values": {"bulk modulus": 149, "isotropic shear modulus": 122, "isotropic Young's modulus": 288, "isotropic Poisson's ratio": 0.179, "elastic constant C₁₁": 339, "elastic constant C₁₂": 22.1, "elastic constant C₁₃": 86.8, "elastic constant C₃₃": 428, "elastic constant C₄₄": 78.8, "elastic constant C₆₆": 122}, "details": {"elastic constant C₁₁": "with a, b and c as the axes of 4.78, 8.23 and 8.52 Å", "elastic constant C₁₂": "with a, b and c as the axes of 4.78, 8.23 and 8.52 Å", "elastic constant C₁₃": "with a, b and c as the axes of 4.78, 8.23 and 8.52 Å", "elastic constant C₃₃": "with a, b and c as the axes of 4.78, 8.23 and 8.52 Å", "elastic constant C₄₄": "with a, b and c as the axes of 4.78, 8.23 and 8.52 Å", "elastic constant C₆₆": "with a, b and c as the axes of 4.78, 8.23 and 8.52 Å"}, "minus_measured": {"bulk modulus": 0, "isotropic shear modulus": 5, "isotropic Young's modulus": 10, "isotropic Poisson's ratio": -0.009, "elastic constant C₁₁": 19, "elastic constant C₁₂": -7.2, "elastic constant C₁₃": 0.8, "elastic constant C₃₃": 15, "elastic constant C₄₄": 3.0, "elastic constant C₆₆": 4}, "vCPU_hours": 0.98, "longest_run": "Our DFT code, r²SCAN relaxation in a fixed cell for the elastic constants (6 atoms, 14×14×14 k-mesh, 4 steps): 56 s on 16 vCPUs (AMD EPYC)"}, {"method": "r²SCAN", "program": "VASP 6.6.1", "structure_from": "r²SCAN", "calculation": "small strains", "values": {"bulk modulus": 149, "isotropic shear modulus": 121, "isotropic Young's modulus": 286, "isotropic Poisson's ratio": 0.179, "elastic constant C₁₁": 337, "elastic constant C₁₂": 22.1, "elastic constant C₁₃": 86.4, "elastic constant C₃₃": 426, "elastic constant C₄₄": 77.5, "elastic constant C₆₆": 122}, "details": {"elastic constant C₁₁": "with a, b and c as the axes of 4.78, 8.23 and 8.52 Å", "elastic constant C₁₂": "with a, b and c as the axes of 4.78, 8.23 and 8.52 Å", "elastic constant C₁₃": "with a, b and c as the axes of 4.78, 8.23 and 8.52 Å", "elastic constant C₃₃": "with a, b and c as the axes of 4.78, 8.23 and 8.52 Å", "elastic constant C₄₄": "with a, b and c as the axes of 4.78, 8.23 and 8.52 Å", "elastic constant C₆₆": "with a, b and c as the axes of 4.78, 8.23 and 8.52 Å"}, "minus_measured": {"bulk modulus": 0, "isotropic shear modulus": 4, "isotropic Young's modulus": 8, "isotropic Poisson's ratio": -0.009, "elastic constant C₁₁": 17, "elastic constant C₁₂": -7.2, "elastic constant C₁₃": 0.4, "elastic constant C₃₃": 13, "elastic constant C₄₄": 1.7, "elastic constant C₆₆": 4}}, {"method": "r²SCAN+D3", "program": "our DFT code", "structure_from": "r²SCAN+D3", "calculation": "small strains", "values": {"bulk modulus": 157, "isotropic shear modulus": 128, "isotropic Young's modulus": 302, "isotropic Poisson's ratio": 0.179, "elastic constant C₁₁": 358, "elastic constant C₁₂": 23.1, "elastic constant C₁₃": 88.5, "elastic constant C₃₃": 451, "elastic constant C₄₄": 80.8, "elastic constant C₆₆": 130}, "details": {"elastic constant C₁₁": "with a, b and c as the axes of 4.74, 8.16 and 8.48 Å", "elastic constant C₁₂": "with a, b and c as the axes of 4.74, 8.16 and 8.48 Å", "elastic constant C₁₃": "with a, b and c as the axes of 4.74, 8.16 and 8.48 Å", "elastic constant C₃₃": "with a, b and c as the axes of 4.74, 8.16 and 8.48 Å", "elastic constant C₄₄": "with a, b and c as the axes of 4.74, 8.16 and 8.48 Å", "elastic constant C₆₆": "with a, b and c as the axes of 4.74, 8.16 and 8.48 Å"}, "minus_measured": {"bulk modulus": 8, "isotropic shear modulus": 11, "isotropic Young's modulus": 24, "isotropic Poisson's ratio": -0.009, "elastic constant C₁₁": 38, "elastic constant C₁₂": -6.2, "elastic constant C₁₃": 2.5, "elastic constant C₃₃": 38, "elastic constant C₄₄": 5.0, "elastic constant C₆₆": 12}, "vCPU_hours": 0.92, "longest_run": "Our DFT code, r²SCAN+D3 relaxation in a fixed cell for the elastic constants (6 atoms, 14×14×14 k-mesh, 5 steps): 78 s on 16 vCPUs (Intel Xeon)"}, {"method": "r²SCAN+D4", "program": "our DFT code", "structure_from": "r²SCAN+D4", "calculation": "small strains", "values": {"bulk modulus": 154, "isotropic shear modulus": 125, "isotropic Young's modulus": 296, "isotropic Poisson's ratio": 0.179, "elastic constant C₁₁": 349, "elastic constant C₁₂": 23.1, "elastic constant C₁₃": 88.0, "elastic constant C₃₃": 440, "elastic constant C₄₄": 79.9, "elastic constant C₆₆": 126}, "details": {"elastic constant C₁₁": "with a, b and c as the axes of 4.76, 8.20 and 8.50 Å", "elastic constant C₁₂": "with a, b and c as the axes of 4.76, 8.20 and 8.50 Å", "elastic constant C₁₃": "with a, b and c as the axes of 4.76, 8.20 and 8.50 Å", "elastic constant C₃₃": "with a, b and c as the axes of 4.76, 8.20 and 8.50 Å", "elastic constant C₄₄": "with a, b and c as the axes of 4.76, 8.20 and 8.50 Å", "elastic constant C₆₆": "with a, b and c as the axes of 4.76, 8.20 and 8.50 Å"}, "minus_measured": {"bulk modulus": 5, "isotropic shear modulus": 8, "isotropic Young's modulus": 18, "isotropic Poisson's ratio": -0.009, "elastic constant C₁₁": 29, "elastic constant C₁₂": -6.2, "elastic constant C₁₃": 2.0, "elastic constant C₃₃": 27, "elastic constant C₄₄": 4.1, "elastic constant C₆₆": 8}, "vCPU_hours": 1.5, "longest_run": "Our DFT code, r²SCAN+D4 relaxation in a fixed cell for the elastic constants (6 atoms, 14×14×14 k-mesh, 5 steps): 79 s on 16 vCPUs (Intel Xeon)"}, {"method": "r²SCAN+rVV10", "program": "our DFT code", "structure_from": "r²SCAN+rVV10", "calculation": "small strains", "values": {"bulk modulus": 152, "isotropic shear modulus": 124, "isotropic Young's modulus": 292, "isotropic Poisson's ratio": 0.179, "elastic constant C₁₁": 345, "elastic constant C₁₂": 23.0, "elastic constant C₁₃": 87.6, "elastic constant C₃₃": 435, "elastic constant C₄₄": 79.3, "elastic constant C₆₆": 125}, "details": {"elastic constant C₁₁": "with a, b and c as the axes of 4.77, 8.21 and 8.51 Å", "elastic constant C₁₂": "with a, b and c as the axes of 4.77, 8.21 and 8.51 Å", "elastic constant C₁₃": "with a, b and c as the axes of 4.77, 8.21 and 8.51 Å", "elastic constant C₃₃": "with a, b and c as the axes of 4.77, 8.21 and 8.51 Å", "elastic constant C₄₄": "with a, b and c as the axes of 4.77, 8.21 and 8.51 Å", "elastic constant C₆₆": "with a, b and c as the axes of 4.77, 8.21 and 8.51 Å"}, "minus_measured": {"bulk modulus": 3, "isotropic shear modulus": 7, "isotropic Young's modulus": 14, "isotropic Poisson's ratio": -0.009, "elastic constant C₁₁": 25, "elastic constant C₁₂": -6.3, "elastic constant C₁₃": 1.6, "elastic constant C₃₃": 22, "elastic constant C₄₄": 3.5, "elastic constant C₆₆": 8}, "vCPU_hours": 1.4, "longest_run": "Our DFT code, r²SCAN+rVV10 relaxation in a fixed cell for the elastic constants (6 atoms, 14×14×14 k-mesh, 5 steps): 80 s on 16 vCPUs (Intel Xeon)"}, {"method": "SCAN", "program": "VASP 6.6.1", "structure_from": "SCAN", "calculation": "small strains", "values": {"bulk modulus": 150, "isotropic shear modulus": 119, "isotropic Young's modulus": 283, "isotropic Poisson's ratio": 0.186, "elastic constant C₁₁": 323, "elastic constant C₁₂": 25.8, "elastic constant C₁₃": 90.2, "elastic constant C₃₃": 427, "elastic constant C₄₄": 76.8, "elastic constant C₆₆": 120}, "details": {"elastic constant C₁₁": "with a, b and c as the axes of 4.79, 8.23 and 8.50 Å", "elastic constant C₁₂": "with a, b and c as the axes of 4.79, 8.23 and 8.50 Å", "elastic constant C₁₃": "with a, b and c as the axes of 4.79, 8.23 and 8.50 Å", "elastic constant C₃₃": "with a, b and c as the axes of 4.79, 8.23 and 8.50 Å", "elastic constant C₄₄": "with a, b and c as the axes of 4.79, 8.23 and 8.50 Å", "elastic constant C₆₆": "with a, b and c as the axes of 4.79, 8.23 and 8.50 Å"}, "minus_measured": {"bulk modulus": 1, "isotropic shear modulus": 2, "isotropic Young's modulus": 5, "isotropic Poisson's ratio": -0.002, "elastic constant C₁₁": 3, "elastic constant C₁₂": -3.5, "elastic constant C₁₃": 4.2, "elastic constant C₃₃": 14, "elastic constant C₄₄": 1.0, "elastic constant C₆₆": 2}}], "hybrid functionals": [{"method": "B3LYP", "program": "our DFT code", "structure_from": "B3LYP", "calculation": "small strains in a hybrid", "notes": ["Our DFT code strained the relaxed crystal in B3LYP. Its stresses are corrected for a coarse k-mesh by runs of r²SCAN.", "With unscreened exchange a metal's shear constants may be further off.", "Those differ slightly, which adds to the error of any difference between the runs, and can by itself fail a check."], "caution": "Some of these results are doubtful; see the notes after them.", "values": {"bulk modulus": 135, "isotropic shear modulus": 105, "isotropic Young's modulus": 250, "isotropic Poisson's ratio": 0.19, "elastic constant C₁₁": 278, "elastic constant C₁₂": 12.0, "elastic constant C₁₃": 108, "elastic constant C₃₃": 373, "elastic constant C₄₄": 75.6, "elastic constant C₆₆": 104}, "details": {"elastic constant C₁₁": "with a, b and c as the axes of 4.85, 8.38 and 8.52 Å", "elastic constant C₁₂": "with a, b and c as the axes of 4.85, 8.38 and 8.52 Å", "elastic constant C₁₃": "with a, b and c as the axes of 4.85, 8.38 and 8.52 Å", "elastic constant C₃₃": "with a, b and c as the axes of 4.85, 8.38 and 8.52 Å", "elastic constant C₄₄": "with a, b and c as the axes of 4.85, 8.38 and 8.52 Å", "elastic constant C₆₆": "with a, b and c as the axes of 4.85, 8.38 and 8.52 Å"}, "minus_measured": {"bulk modulus": -14, "isotropic shear modulus": -12, "isotropic Young's modulus": -28, "isotropic Poisson's ratio": 0.002}, "vCPU_hours": 7.5, "longest_run": "Our DFT code, B3LYP relaxation in a fixed cell for the elastic constants (6 atoms, 5×5×5 k-mesh, 8 steps): 6.7 min on 16 vCPUs (Intel Xeon)", "notes_on_the_results": {"notes": ["r²SCAN has next to no gap there, so that correction is rough.", "With 216 k-points on the coarse mesh in place of 125, the bulk and shear moduli are 135 and 109 GPa, and single strains' stiffnesses move by up to 15%."]}}]}, "without_a_value": [{"methods": ["small strains in HSE06, on HSE06 in our DFT code"], "why": "It ran, and gave no value of this that we count. Its report says: There are no elastic constants in HSE06. No k-mesh that a hybrid can take was found to suit all the strained cells."}, {"methods": ["small strains in HSE06, on HSE06+D3 in our DFT code"], "why": "It ran, and gave no value of this that we count. Its report says: There are no elastic constants in HSE06+D3. No k-mesh that a hybrid can take was found to suit all the strained cells."}, {"methods": ["small strains in a hybrid, on HSEsol in our DFT code"], "why": "It ran, and gave no value of this that we count. Its report says: There are no elastic constants in HSEsol. No k-mesh that a hybrid can take was found to suit all the strained cells."}, {"methods": ["small strains in a hybrid, on PBE0 in our DFT code"], "why": "It ran, and gave no value of this that we count. Its report says: There are no elastic constants in PBE0. No k-mesh that a hybrid can take was found to suit all the strained cells."}, {"methods": ["small strains in a hybrid, on r²SCANh in our DFT code"], "why": "It ran, and gave no value of this that we count. Its report says: There are no elastic constants in r²SCANh. No k-mesh that a hybrid can take was found to suit all the strained cells."}, {"methods": ["small strains in a hybrid, on r²SCAN0 in our DFT code"], "why": "It ran, and gave no value of this that we count. Its report says: There are no elastic constants in r²SCAN0. No k-mesh that a hybrid can take was found to suit all the strained cells."}]}